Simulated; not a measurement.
{"formula": "Na3PS4", "space_group": "P-42_1c", "property": "cell", "units": {"volume": "Å³ per atom", "a": "Å", "c": "Å"}, "notes": ["The measured volume is a single paper's, mostly at room temperature, and other papers' can differ from it by 1 or 2%.", "A calculated cell leaves out zero-point and thermal expansion, unless its method names them.", "The starting structure is a measured one from the Crystallography Open Database, with 16 atoms in the primitive cell.", "A method without structure_from relaxed the crystal itself. Its time sums all of its runs on this crystal, with any search of magnetic orders. A method with structure_from starts from that ground state, whose runs its time leaves out, and so does one with relaxed_again_from, which then relaxes the crystal by its own method. Runs on elements and free atoms, which many crystals share, are mostly left out too. Machines differ, so like runs' times can differ severalfold. K-points are counted before symmetry."], "measured": [{"quantity": "volume", "value": 21.44, "conditions": "at 300 K", "source": "Nishimura et al., Journal of Materials Chemistry A, 2017; COD 7229732"}, {"quantity": "a", "value": 6.959, "conditions": "at 300 K", "source": "Nishimura et al., Journal of Materials Chemistry A, 2017; COD 7229732"}, {"quantity": "c", "value": 7.083, "conditions": "at 300 K", "source": "Nishimura et al., Journal of Materials Chemistry A, 2017; COD 7229732"}], "calculated": {"the local density approximation": [{"method": "LDA", "program": "our DFT code", "values": {"volume": 19.69, "a": 6.761, "c": 6.891}, "minus_measured": {"volume": -1.75, "a": -0.198, "c": -0.192}, "volume_above_measured_percent": -8.2, "vCPU_hours": 0.077, "longest_run": "Our DFT code, LDA single point with band energies (16 atoms, 36 k-points, bands at 43 k-points): 22 s on 4 vCPUs (Intel Xeon)"}], "GGAs": [{"method": "AM05", "program": "VASP 6.6.1", "values": {"volume": 21.66, "a": 6.978, "c": 7.119}, "minus_measured": {"volume": 0.22, "a": 0.019, "c": 0.036}, "volume_above_measured_percent": 1.1}, {"method": "BLYP", "program": "our DFT code", "values": {"volume": 23.4, "a": 7.157, "c": 7.308}, "minus_measured": {"volume": 1.96, "a": 0.198, "c": 0.225}, "volume_above_measured_percent": 9.1, "vCPU_hours": 0.086, "longest_run": "Our DFT code, BLYP single point with band energies (16 atoms, 36 k-points, bands at 24 k-points): 23 s on 4 vCPUs (Intel Xeon)"}, {"method": "PBE", "program": "our DFT code", "values": {"volume": 22.05, "a": 7.017, "c": 7.163}, "minus_measured": {"volume": 0.61, "a": 0.058, "c": 0.08}, "volume_above_measured_percent": 2.8, "vCPU_hours": 0.093, "longest_run": "Our DFT code, PBE single point with band energies (16 atoms, 36 k-points, bands at 42 k-points): 30 s on 4 vCPUs (Intel Xeon)"}, {"method": "PBEsol", "program": "our DFT code", "values": {"volume": 20.88, "a": 6.894, "c": 7.031}, "minus_measured": {"volume": -0.56, "a": -0.065, "c": -0.052}, "volume_above_measured_percent": -2.6, "vCPU_hours": 0.099, "longest_run": "Our DFT code, PBEsol single point with band energies (16 atoms, 36 k-points, bands at 42 k-points): 26 s on 4 vCPUs (Intel Xeon)"}, {"method": "revPBE", "program": "our DFT code", "values": {"volume": 23.35, "a": 7.151, "c": 7.306}, "minus_measured": {"volume": 1.91, "a": 0.192, "c": 0.223}, "volume_above_measured_percent": 8.9, "vCPU_hours": 0.1, "longest_run": "Our DFT code, revPBE relaxation (16 atoms, 36 k-points, 6 steps): 27 s on 4 vCPUs (Intel Xeon)"}, {"method": "RPBE", "program": "our DFT code", "values": {"volume": 23.57, "a": 7.174, "c": 7.33}, "minus_measured": {"volume": 2.13, "a": 0.215, "c": 0.247}, "volume_above_measured_percent": 10.0, "vCPU_hours": 0.1, "longest_run": "Our DFT code, RPBE relaxation (16 atoms, 36 k-points, 6 steps): 26 s on 4 vCPUs (Intel Xeon)"}], "GGAs with dispersion forces": [{"method": "BEEF-vdW", "program": "VASP 6.6.1", "values": {"volume": 21.88, "a": 6.991, "c": 7.163}, "minus_measured": {"volume": 0.44, "a": 0.032, "c": 0.08}, "volume_above_measured_percent": 2.1}, {"method": "optB86b-vdW", "program": "VASP 6.6.1", "values": {"volume": 21.0, "a": 6.909, "c": 7.041}, "minus_measured": {"volume": -0.44, "a": -0.05, "c": -0.042}, "volume_above_measured_percent": -2.0}, {"method": "optB88-vdW", "program": "VASP 6.6.1", "values": {"volume": 21.18, "a": 6.924, "c": 7.069}, "minus_measured": {"volume": -0.26, "a": -0.035, "c": -0.014}, "volume_above_measured_percent": -1.2}, {"method": "PBE+D3", "program": "our DFT code", "values": {"volume": 20.29, "a": 6.832, "c": 6.956}, "minus_measured": {"volume": -1.15, "a": -0.127, "c": -0.127}, "volume_above_measured_percent": -5.4, "vCPU_hours": 0.08, "longest_run": "Our DFT code, PBE+D3 single point with band energies (16 atoms, 36 k-points, bands at 42 k-points): 22 s on 4 vCPUs (Intel Xeon)"}, {"method": "rev-vdW-DF2", "program": "VASP 6.6.1", "values": {"volume": 21.09, "a": 6.918, "c": 7.051}, "minus_measured": {"volume": -0.35, "a": -0.041, "c": -0.032}, "volume_above_measured_percent": -1.6}, {"method": "revPBE+D3", "program": "our DFT code", "values": {"volume": 19.76, "a": 6.779, "c": 6.88}, "minus_measured": {"volume": -1.68, "a": -0.18, "c": -0.203}, "volume_above_measured_percent": -7.8, "vCPU_hours": 0.077, "longest_run": "Our DFT code, revPBE+D3 single point with band energies (16 atoms, 36 k-points, bands at 43 k-points): 21 s on 4 vCPUs (Intel Xeon)"}, {"method": "rVV10", "program": "VASP 6.6.1", "values": {"volume": 21.27, "a": 6.936, "c": 7.073}, "minus_measured": {"volume": -0.17, "a": -0.023, "c": -0.01}, "volume_above_measured_percent": -0.8}, {"method": "vdW-DF-cx", "program": "VASP 6.6.1", "values": {"volume": 21.17, "a": 6.926, "c": 7.062}, "minus_measured": {"volume": -0.27, "a": -0.033, "c": -0.021}, "volume_above_measured_percent": -1.2}, {"method": "vdW-DF2", "program": "VASP 6.6.1", "values": {"volume": 22.52, "a": 7.064, "c": 7.22}, "minus_measured": {"volume": 1.08, "a": 0.105, "c": 0.137}, "volume_above_measured_percent": 5.1}, {"method": "vdW-DF3-opt2", "program": "VASP 6.6.1", "values": {"volume": 20.86, "a": 6.889, "c": 7.031}, "minus_measured": {"volume": -0.58, "a": -0.07, "c": -0.052}, "volume_above_measured_percent": -2.7}], "meta-GGAs": [{"method": "LAK", "program": "VASP 6.6.1", "values": {"volume": 21.24, "a": 6.915, "c": 7.107}, "minus_measured": {"volume": -0.2, "a": -0.044, "c": 0.024}, "volume_above_measured_percent": -0.9}, {"method": "MS2", "program": "VASP 6.6.1", "values": {"volume": 21.13, "a": 6.918, "c": 7.063}, "minus_measured": {"volume": -0.31, "a": -0.041, "c": -0.02}, "volume_above_measured_percent": -1.5}, {"method": "OFR2", "program": "VASP 6.6.1", "values": {"volume": 20.64, "a": 6.862, "c": 7.013}, "minus_measured": {"volume": -0.8, "a": -0.097, "c": -0.07}, "volume_above_measured_percent": -3.7}, {"method": "revTPSS", "program": "VASP 6.6.1", "values": {"volume": 21.49, "a": 6.954, "c": 7.109}, "minus_measured": {"volume": 0.05, "a": -0.005, "c": 0.026}, "volume_above_measured_percent": 0.2}, {"method": "r²SCAN", "program": "our DFT code", "values": {"volume": 21.32, "a": 6.925, "c": 7.114}, "minus_measured": {"volume": -0.12, "a": -0.034, "c": 0.031}, "volume_above_measured_percent": -0.5, "vCPU_hours": 0.16, "longest_run": "Our DFT code, r²SCAN single point (16 atoms, 108 k-points): 27 s on 4 vCPUs (Intel Xeon)"}, {"method": "r²SCAN+D3", "program": "our DFT code", "values": {"volume": 20.55, "a": 6.843, "c": 7.02}, "minus_measured": {"volume": -0.89, "a": -0.116, "c": -0.063}, "volume_above_measured_percent": -4.2, "vCPU_hours": 0.16, "longest_run": "Our DFT code, r²SCAN+D3 single point (16 atoms, 128 k-points): 28 s on 4 vCPUs (Intel Xeon)"}, {"method": "r²SCAN+D4", "program": "our DFT code", "values": {"volume": 20.92, "a": 6.883, "c": 7.064}, "minus_measured": {"volume": -0.52, "a": -0.076, "c": -0.019}, "volume_above_measured_percent": -2.4, "vCPU_hours": 0.15, "longest_run": "Our DFT code, r²SCAN+D4 single point (16 atoms, 108 k-points): 27 s on 4 vCPUs (Intel Xeon)"}, {"method": "r²SCAN+rVV10", "program": "our DFT code", "values": {"volume": 20.8, "a": 6.87, "c": 7.051}, "minus_measured": {"volume": -0.64, "a": -0.089, "c": -0.032}, "volume_above_measured_percent": -3.0, "vCPU_hours": 0.12, "longest_run": "Our DFT code, r²SCAN+rVV10 single point (16 atoms, 108 k-points): 23 s on 4 vCPUs (Intel Xeon)"}, {"method": "r²SCAN-L", "program": "VASP 6.6.1", "values": {"volume": 21.01, "a": 6.896, "c": 7.068}, "minus_measured": {"volume": -0.43, "a": -0.063, "c": -0.015}, "volume_above_measured_percent": -2.0}, {"method": "SCAN", "program": "VASP 6.6.1", "values": {"volume": 20.94, "a": 6.884, "c": 7.068}, "minus_measured": {"volume": -0.5, "a": -0.075, "c": -0.015}, "volume_above_measured_percent": -2.3}], "hybrid functionals": [{"method": "B3LYP", "program": "our DFT code", "values": {"volume": 22.64, "a": 7.077, "c": 7.234}, "minus_measured": {"volume": 1.2, "a": 0.118, "c": 0.151}, "volume_above_measured_percent": 5.6, "vCPU_hours": 0.67, "longest_run": "Our DFT code, B3LYP relaxation (16 atoms, 3×3×3 k-mesh, 6 steps): 86 s on 16 vCPUs (Intel Xeon)"}, {"method": "HSE06", "program": "our DFT code", "values": {"volume": 21.64, "a": 6.974, "c": 7.118}, "minus_measured": {"volume": 0.2, "a": 0.015, "c": 0.035}, "volume_above_measured_percent": 0.9, "vCPU_hours": 0.49, "longest_run": "Our DFT code, HSE06 relaxation (16 atoms, 3×3×3 k-mesh, 5 steps): 40 s on 16 vCPUs (Intel Xeon)"}, {"method": "HSE06+D3", "program": "our DFT code", "values": {"volume": 19.71, "a": 6.761, "c": 6.899}, "minus_measured": {"volume": -1.73, "a": -0.198, "c": -0.184}, "volume_above_measured_percent": -8.0, "vCPU_hours": 0.41, "longest_run": "Our DFT code, HSE06+D3 relaxation (16 atoms, 3×3×3 k-mesh, 6 steps): 43 s on 16 vCPUs (Intel Xeon)"}, {"method": "HSEsol", "program": "our DFT code", "values": {"volume": 20.83, "a": 6.885, "c": 7.031}, "minus_measured": {"volume": -0.61, "a": -0.074, "c": -0.052}, "volume_above_measured_percent": -2.8, "vCPU_hours": 1.0, "longest_run": "Our DFT code, HSEsol relaxation (16 atoms, 3×3×3 k-mesh, 6 steps): 2.7 min on 16 vCPUs (Intel Xeon)"}, {"method": "PBE0", "program": "our DFT code", "values": {"volume": 21.58, "a": 6.967, "c": 7.114}, "minus_measured": {"volume": 0.14, "a": 0.008, "c": 0.031}, "volume_above_measured_percent": 0.7, "vCPU_hours": 0.68, "longest_run": "Our DFT code, PBE0 relaxation (16 atoms, 3×3×3 k-mesh, 5 steps): 78 s on 16 vCPUs (Intel Xeon)"}, {"method": "r²SCAN0", "program": "our DFT code", "values": {"volume": 21.19, "a": 6.912, "c": 7.098}, "minus_measured": {"volume": -0.25, "a": -0.047, "c": 0.015}, "volume_above_measured_percent": -1.1, "vCPU_hours": 0.45, "longest_run": "Our DFT code, r²SCAN0 relaxation (16 atoms, 3×3×3 k-mesh, 4 steps): 44 s on 16 vCPUs (Intel Xeon)"}, {"method": "r²SCANh", "program": "our DFT code", "values": {"volume": 21.27, "a": 6.921, "c": 7.105}, "minus_measured": {"volume": -0.17, "a": -0.038, "c": 0.022}, "volume_above_measured_percent": -0.8, "vCPU_hours": 0.57, "longest_run": "Our DFT code, r²SCANh relaxation (16 atoms, 3×3×3 k-mesh, 4 steps): 74 s on 16 vCPUs (Intel Xeon)"}]}}